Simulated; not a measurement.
{"formula": "CeAl2", "space_group": "Fd-3m", "property": "magnetic order and moments", "units": {}, "notes": ["A real order can be non-collinear, or repeat over a longer distance than any of the few arrangements that are calculated.", "A calculated order is given here only by its sort, so an antiferromagnetic one may have another pattern than the measured one.", "The measured volume is a single paper's, mostly at room temperature, and other papers' can differ from it by 1 or 2%.", "The starting structure is a measured one from the Crystallography Open Database, with 6 atoms in the primitive cell.", "Each ground state has the lowest of a few collinear magnetic orders, which needn't be the real crystal's.", "A method without structure_from relaxed the crystal itself. Its time sums all of its runs on this crystal, with any search of magnetic orders. A method with structure_from starts from that ground state, whose runs its time leaves out, and so does one with relaxed_again_from, which then relaxes the crystal by its own method. Runs on elements and free atoms, which many crystals share, are mostly left out too. Machines differ, so like runs' times can differ severalfold. K-points are counted before symmetry."], "measured": [{"quantity": "magnetic order", "value": "antiferromagnetic", "conditions": "in a modulated pattern, down to 0.4 K, by neutron diffraction, on a polycrystal and a single crystal", "source": "Barbara et al., Journal of Applied Physics, 1979"}], "calculated": {"the local density approximation": [{"method": "LDA, among collinear orders", "program": "our DFT code", "values": {"magnetic order": "ferromagnetic"}, "volume_above_measured_percent": -9.0, "vCPU_hours": 2.2, "longest_run": "Our DFT code, LDA single point (24 atoms, 108 k-points, spin-polarised, light settings): 4.7 min on 16 vCPUs (Intel Xeon)"}], "GGAs": [{"method": "AM05, among collinear orders", "program": "VASP 6.6.1", "values": {"magnetic order": "ferromagnetic"}, "volume_above_measured_percent": -6.7}, {"method": "BLYP, among collinear orders", "program": "our DFT code", "values": {"magnetic order": "ferromagnetic"}, "volume_above_measured_percent": 2.0, "vCPU_hours": 1.2, "longest_run": "Our DFT code, BLYP single point (24 atoms, 216 k-points, spin-polarised): 1.9 min on 16 vCPUs (Intel Xeon)"}, {"method": "PBE, among collinear orders", "program": "our DFT code", "values": {"magnetic order": "ferromagnetic"}, "volume_above_measured_percent": -3.4, "vCPU_hours": 0.87, "longest_run": "Our DFT code, PBE single point (12 atoms, 512 k-points, spin-polarised): 67 s on 16 vCPUs (Intel Xeon)"}, {"method": "PBEsol, among collinear orders", "program": "our DFT code", "values": {"magnetic order": "ferromagnetic"}, "volume_above_measured_percent": -6.6, "vCPU_hours": 2.1, "longest_run": "Our DFT code, PBEsol single point (12 atoms, 512 k-points, spin-polarised): 3.6 min on 16 vCPUs (Intel Xeon)"}, {"method": "revPBE, among collinear orders", "program": "our DFT code", "values": {"magnetic order": "ferromagnetic"}, "volume_above_measured_percent": -1.5, "vCPU_hours": 0.86, "longest_run": "Our DFT code, revPBE single point (12 atoms, 216 k-points, spin-polarised, light settings): 66 s on 4 vCPUs (Intel Xeon)"}, {"method": "RPBE, among collinear orders", "program": "our DFT code", "values": {"magnetic order": "ferromagnetic"}, "volume_above_measured_percent": -0.9, "vCPU_hours": 1.4, "longest_run": "Our DFT code, RPBE relaxation (12 atoms, 432 k-points, spin-polarised, 5 steps): 99 s on 16 vCPUs (AMD EPYC)"}], "GGAs with dispersion forces": [{"method": "BEEF-vdW, among collinear orders", "program": "VASP 6.6.1", "values": {"magnetic order": "ferromagnetic"}, "volume_above_measured_percent": -2.1}, {"method": "optB86b-vdW, among collinear orders", "program": "VASP 6.6.1", "values": {"magnetic order": "ferromagnetic"}, "volume_above_measured_percent": -4.6}, {"method": "optB88-vdW, among collinear orders", "program": "VASP 6.6.1", "values": {"magnetic order": "ferromagnetic"}, "volume_above_measured_percent": -2.9}, {"method": "PBE+D3, among collinear orders", "program": "our DFT code", "values": {"magnetic order": "ferromagnetic"}, "volume_above_measured_percent": -7.4, "vCPU_hours": 1.2, "longest_run": "Our DFT code, PBE+D3 single point (12 atoms, 216 k-points, spin-polarised, light settings): 2.1 min on 4 vCPUs (Intel Xeon)"}, {"method": "rev-vdW-DF2, among collinear orders", "program": "VASP 6.6.1", "values": {"magnetic order": "ferromagnetic"}, "volume_above_measured_percent": -4.4}, {"method": "revPBE+D3, among collinear orders", "program": "our DFT code", "values": {"magnetic order": "ferromagnetic"}, "volume_above_measured_percent": -8.9, "vCPU_hours": 1.7, "longest_run": "Our DFT code, revPBE+D3 single point (24 atoms, 108 k-points, spin-polarised, light settings): 1.9 min on 16 vCPUs (Intel Xeon)"}, {"method": "rVV10, among collinear orders", "program": "VASP 6.6.1", "values": {"magnetic order": "ferromagnetic"}, "volume_above_measured_percent": -2.8}, {"method": "vdW-DF-cx, among collinear orders", "program": "VASP 6.6.1", "values": {"magnetic order": "ferromagnetic"}, "volume_above_measured_percent": -5.5}, {"method": "vdW-DF2, among collinear orders", "program": "VASP 6.6.1", "values": {"magnetic order": "ferromagnetic"}, "volume_above_measured_percent": 2.8}, {"method": "vdW-DF3-opt2, among collinear orders", "program": "VASP 6.6.1", "values": {"magnetic order": "ferromagnetic"}, "volume_above_measured_percent": -4.9}], "meta-GGAs": [{"method": "LAK, among collinear orders", "program": "VASP 6.6.1", "qualified_as": {"magnetic order": "undecided"}, "caution": "Some of these results are doubtful; see the notes after them.", "values": {"magnetic order": "antiferromagnetic"}, "volume_above_measured_percent": 0.9, "notes_on_the_results": {"notes": ["In our runs on such 4f spins, the parallel order and the best opposed one mostly lie within a few meV, so a difference this large probably comes from another filling of the 4f orbitals. It isn't counted as a coupling of the spins, and the order is in doubt."]}}, {"method": "MS2, among collinear orders", "program": "VASP 6.6.1", "qualified_as": {"magnetic order": "undecided"}, "notes": ["In our tests on magnetic metals, MS2's runs in VASP on one structure settled in states up to 0.17 eV per atom apart."], "caution": "Some of these results are doubtful; see the notes after them.", "values": {"magnetic order": "ferromagnetic"}, "volume_above_measured_percent": -4.1, "notes_on_the_results": {"notes": ["Another order, which lay 8.3 meV per Ce below parallel spins in the rougher runs, has no final run on this state's structure. So their lead may be smaller, and none is counted."]}}, {"method": "revTPSS, among collinear orders", "program": "VASP 6.6.1", "values": {"magnetic order": "ferromagnetic"}, "volume_above_measured_percent": -5.8}, {"method": "r²SCAN+D3, among collinear orders", "program": "our DFT code", "qualified_as": {"magnetic order": "undecided"}, "caution": "Some of these results are doubtful; see the notes after them.", "values": {"magnetic order": "ferromagnetic"}, "volume_above_measured_percent": -4.3, "vCPU_hours": 9.4, "longest_run": "Our DFT code, r²SCAN+D3 single point (24 atoms, 108 k-points, spin-polarised, light settings): 8.6 min on 16 vCPUs (Intel Xeon)", "notes_on_the_results": {"notes": ["Another order, which lay 18.5 meV per Ce below parallel spins in the rougher runs, has no final run on this state's structure. So their lead may be smaller, and none is counted."]}}, {"method": "r²SCAN+D4, among collinear orders", "program": "our DFT code", "qualified_as": {"magnetic order": "undecided"}, "caution": "Some of these results are doubtful; see the notes after them.", "values": {"magnetic order": "ferromagnetic"}, "volume_above_measured_percent": -3.4, "vCPU_hours": 12, "longest_run": "Our DFT code, r²SCAN+D4 single point (24 atoms, 108 k-points, spin-polarised, light settings): 12 min on 16 vCPUs (Intel Xeon)", "notes_on_the_results": {"notes": ["Another order, which lay 22 meV per Ce below parallel spins in the rougher runs, has no final run on this state's structure. So their lead may be smaller, and none is counted."]}}, {"method": "r²SCAN+rVV10, among collinear orders", "program": "our DFT code", "qualified_as": {"magnetic order": "undecided"}, "caution": "Some of these results are doubtful; see the notes after them.", "values": {"magnetic order": "ferromagnetic"}, "volume_above_measured_percent": -3.3, "vCPU_hours": 14, "longest_run": "Our DFT code, r²SCAN+rVV10 relaxation (24 atoms, 200 k-points, spin-polarised, 4 steps): 9.7 min on 16 vCPUs (Intel Xeon)", "notes_on_the_results": {"notes": ["Another order, which lay 21 meV per Ce below parallel spins in the rougher runs, has no final run on this state's structure. So their lead may be smaller, and none is counted."]}}, {"method": "r²SCAN, among collinear orders", "program": "our DFT code", "qualified_as": {"magnetic order": "undecided"}, "caution": "Some of these results are doubtful; see the notes after them.", "values": {"magnetic order": "ferromagnetic"}, "volume_above_measured_percent": -2.2, "vCPU_hours": 13, "longest_run": "Our DFT code, r²SCAN relaxation (24 atoms, 80 k-points, spin-polarised, 5 steps): 11 min on 16 vCPUs (AMD EPYC)", "notes_on_the_results": {"notes": ["Another order, which lay 4.4 meV per Ce below parallel spins in the rougher runs, has no final run on this state's structure. So their lead may be smaller, and none is counted."]}}, {"method": "r²SCAN, among collinear orders", "program": "VASP 6.6.1", "values": {"magnetic order": "ferromagnetic"}, "volume_above_measured_percent": -3.3}, {"method": "SCAN, among collinear orders", "program": "VASP 6.6.1", "values": {"magnetic order": "ferromagnetic"}, "volume_above_measured_percent": -4.1}], "hybrid functionals": [{"method": "B3LYP, among a few collinear orders from r²SCAN's search", "program": "our DFT code", "qualified_as": {"magnetic order": "undecided"}, "values": {"magnetic order": "ferromagnetic"}, "volume_above_measured_percent": 4.5, "vCPU_hours": 92, "longest_run": "Our DFT code, B3LYP single point (24 atoms, 32 k-points, spin-polarised): 44 min on 32 vCPUs (Intel Xeon)"}, {"method": "HSE06+D3, among a few collinear orders from r²SCAN's search", "program": "our DFT code", "qualified_as": {"magnetic order": "undecided"}, "values": {"magnetic order": "antiferromagnetic"}, "volume_above_measured_percent": -4.4, "vCPU_hours": 87, "longest_run": "Our DFT code, HSE06+D3 single point (24 atoms, 32 k-points, spin-polarised): 53 min on 32 vCPUs (AMD EPYC)"}, {"method": "HSE06, among a few collinear orders from r²SCAN's search", "program": "our DFT code", "qualified_as": {"magnetic order": "undecided"}, "values": {"magnetic order": "ferromagnetic"}, "volume_above_measured_percent": 0.9, "vCPU_hours": 72, "longest_run": "Our DFT code, HSE06 relaxation (24 atoms, 32 k-points, spin-polarised, 4 steps): 39 min on 32 vCPUs (AMD EPYC)"}, {"method": "HSEsol, among a few collinear orders from r²SCAN's search", "program": "our DFT code", "qualified_as": {"magnetic order": "undecided"}, "values": {"magnetic order": "ferromagnetic"}, "volume_above_measured_percent": -1.2, "vCPU_hours": 76, "longest_run": "Our DFT code, HSEsol relaxation (24 atoms, 32 k-points, spin-polarised, 4 steps): 53 min on 32 vCPUs (Intel Xeon)"}, {"method": "PBE0, among a few collinear orders from r²SCAN's search", "program": "our DFT code", "qualified_as": {"magnetic order": "undecided"}, "values": {"magnetic order": "ferromagnetic"}, "volume_above_measured_percent": 0.7, "vCPU_hours": 75, "longest_run": "Our DFT code, PBE0 single point (24 atoms, 32 k-points, spin-polarised): 41 min on 32 vCPUs (AMD EPYC)"}, {"method": "r²SCAN0, among a few collinear orders from r²SCAN's search", "program": "our DFT code", "qualified_as": {"magnetic order": "undecided"}, "values": {"magnetic order": "antiferromagnetic"}, "volume_above_measured_percent": 1.0, "vCPU_hours": 73, "longest_run": "Our DFT code, r²SCAN0 relaxation (24 atoms, 32 k-points, spin-polarised, 4 steps): 29 min on 32 vCPUs (AMD EPYC)"}, {"method": "r²SCANh, among a few collinear orders from r²SCAN's search", "program": "our DFT code", "qualified_as": {"magnetic order": "undecided"}, "values": {"magnetic order": "ferromagnetic"}, "volume_above_measured_percent": 0.2, "vCPU_hours": 99, "longest_run": "Our DFT code, r²SCANh relaxation (24 atoms, 32 k-points, spin-polarised, 6 steps): 52 min on 32 vCPUs (Intel Xeon)"}]}, "without_a_value": [{"methods": ["OFR2 in VASP"], "why": "It gave no result. The electrons did not reach self-consistency."}]}